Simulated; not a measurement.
{"formula": "Li2O", "space_group": "Fm-3m", "property": "formation and cohesive energy", "units": {"formation energy": "eV per atom", "cohesive energy": "eV per atom"}, "notes": ["A measured enthalpy of formation is usually for about 298 K, and from the elements in their standard states. It includes zero-point motion and the heat that the compound and its elements take up from 0 K, which a calculated formation energy leaves out.", "The measured volume is a single paper's, mostly at room temperature, and other papers' can differ from it by 1 or 2%.", "The starting structure is a measured one from the Crystallography Open Database, with 3 atoms in the primitive cell.", "A method without structure_from relaxed the crystal itself. Its time sums all of its runs on this crystal, with any search of magnetic orders. A method with structure_from starts from that ground state, whose runs its time leaves out, and so does one with relaxed_again_from, which then relaxes the crystal by its own method. Runs on elements and free atoms, which many crystals share, are mostly left out too. Machines differ, so like runs' times can differ severalfold. K-points are counted before symmetry."], "measured": [{"quantity": "enthalpy of formation", "value": -2.066, "conditions": "at room temperature, taken here to be of the form with space group Fm-3m", "source": "quoted by Friedrich et al., arXiv:1811.08952, 2018"}, {"quantity": "cohesive energy", "value": 4.03, "conditions": "as an enthalpy, which we made from the first enthalpy of formation above and the elements' measured enthalpies of atomisation at 298 K", "source": "for the elements, Cox et al., CODATA Key Values for Thermodynamics, 1989", "remark": "Vibrations, and the free atoms' spin–orbit coupling, usually put such a value below the cohesive energy that is calculated without them, most of all with light or with heavy elements."}], "calculated": {"learned potentials": [{"method": "MACE-MPA-0 (a learned potential that was trained on PBE), at its own relaxed structure and not DFT's", "program": "UPET 0.3.1; MACE 0.3.16; ASE 3.30", "values": {"formation energy": -1.793}, "minus_measured": {"formation energy": 0.273}, "vCPU_hours": 0.31, "longest_run": "The learned potentials MACE-MPA-0, PET-MAD, PET-OMat and PET-OMATPES, relaxation in each (22 atoms): 62 s on 4 vCPUs (AMD EPYC)", "time_is_shared_with": ["PET-MAD", "PET-OMATPES", "PET-OMat"]}, {"method": "PET-MAD (a learned potential that was trained on r²SCAN), at its own relaxed structure and not DFT's", "program": "UPET 0.3.1; MACE 0.3.16; ASE 3.30", "values": {"formation energy": -1.997}, "minus_measured": {"formation energy": 0.069}, "vCPU_hours": 0.31, "longest_run": "The learned potentials MACE-MPA-0, PET-MAD, PET-OMat and PET-OMATPES, relaxation in each (22 atoms): 62 s on 4 vCPUs (AMD EPYC)", "time_is_shared_with": ["PET-OMATPES", "PET-OMat", "MACE-MPA-0"]}, {"method": "PET-OMat (a learned potential that was trained on PBE), at its own relaxed structure and not DFT's", "program": "UPET 0.3.1; MACE 0.3.16; ASE 3.30", "values": {"formation energy": -1.863}, "minus_measured": {"formation energy": 0.203}, "vCPU_hours": 0.31, "longest_run": "The learned potentials MACE-MPA-0, PET-MAD, PET-OMat and PET-OMATPES, relaxation in each (22 atoms): 62 s on 4 vCPUs (AMD EPYC)", "time_is_shared_with": ["PET-MAD", "PET-OMATPES", "MACE-MPA-0"]}, {"method": "PET-OMATPES (a learned potential that was trained on r²SCAN), at its own relaxed structure and not DFT's", "program": "UPET 0.3.1; MACE 0.3.16; ASE 3.30", "values": {"formation energy": -2.02}, "minus_measured": {"formation energy": 0.046}, "vCPU_hours": 0.31, "longest_run": "The learned potentials MACE-MPA-0, PET-MAD, PET-OMat and PET-OMATPES, relaxation in each (22 atoms): 62 s on 4 vCPUs (AMD EPYC)", "time_is_shared_with": ["PET-MAD", "PET-OMat", "MACE-MPA-0"]}], "the local density approximation": [{"method": "LDA", "program": "our DFT code", "notes": ["Its PAW files were made for PBE, and in tests two programs' LDA formation energies typically differed by 0.01 eV per atom, and by 0.02 in oxides."], "values": {"formation energy": -2.096}, "minus_measured": {"formation energy": -0.03}, "volume_above_measured_percent": -7.6, "vCPU_hours": 0.012, "longest_run": "Our DFT code, LDA relaxation (3 atoms, 7×7×7 k-mesh, 4 steps): 3 s on 4 vCPUs (Intel Xeon)"}], "GGAs": [{"method": "BLYP", "program": "our DFT code", "values": {"formation energy": -2.038}, "minus_measured": {"formation energy": 0.028}, "volume_above_measured_percent": 1.7, "vCPU_hours": 0.012, "longest_run": "Our DFT code, BLYP relaxation (3 atoms, 7×7×7 k-mesh, 5 steps): 4 s on 4 vCPUs (Intel Xeon)"}, {"method": "PBE", "program": "VASP 6.6.1", "values": {"formation energy": -1.841}, "minus_measured": {"formation energy": 0.225}, "volume_above_measured_percent": 1.0}, {"method": "PBE", "program": "our DFT code", "values": {"formation energy": -1.84}, "minus_measured": {"formation energy": 0.226}, "volume_above_measured_percent": 0.8, "vCPU_hours": 0.014, "longest_run": "Our DFT code, PBE single point (3 atoms, 7×7×7 k-mesh, spin-polarised): 3 s on 4 vCPUs (Intel Xeon)"}, {"method": "PBEsol", "program": "our DFT code", "values": {"formation energy": -1.867}, "minus_measured": {"formation energy": 0.199}, "volume_above_measured_percent": -2.2, "vCPU_hours": 0.012, "longest_run": "Our DFT code, PBEsol relaxation (3 atoms, 7×7×7 k-mesh, 4 steps): 3 s on 4 vCPUs (Intel Xeon)"}, {"method": "PBEsol", "program": "VASP 6.6.1", "values": {"formation energy": -1.87}, "minus_measured": {"formation energy": 0.196}, "volume_above_measured_percent": -2.0}, {"method": "revPBE", "program": "our DFT code", "values": {"formation energy": -1.72}, "minus_measured": {"formation energy": 0.346}, "volume_above_measured_percent": 4.7, "vCPU_hours": 0.013, "longest_run": "Our DFT code, revPBE relaxation (3 atoms, 7×7×7 k-mesh, 7 steps): 5 s on 4 vCPUs (Intel Xeon)"}, {"method": "RPBE", "program": "our DFT code", "values": {"formation energy": -1.712}, "minus_measured": {"formation energy": 0.354}, "volume_above_measured_percent": 5.5, "vCPU_hours": 0.012, "longest_run": "Our DFT code, RPBE relaxation (3 atoms, 7×7×7 k-mesh, 6 steps): 4 s on 4 vCPUs (Intel Xeon)"}], "GGAs with dispersion forces": [{"method": "BEEF-vdW", "program": "VASP 6.6.1", "values": {"formation energy": -1.908}, "minus_measured": {"formation energy": 0.158}, "volume_above_measured_percent": 2.4}, {"method": "optB86b-vdW", "program": "VASP 6.6.1", "values": {"formation energy": -1.964}, "minus_measured": {"formation energy": 0.102}, "volume_above_measured_percent": -0.7}, {"method": "optB88-vdW", "program": "VASP 6.6.1", "values": {"formation energy": -2.066}, "minus_measured": {"formation energy": 0.0}, "volume_above_measured_percent": -0.9}, {"method": "PBE+D3", "program": "our DFT code", "values": {"formation energy": -1.993}, "minus_measured": {"formation energy": 0.073}, "volume_above_measured_percent": -5.7, "vCPU_hours": 0.013, "longest_run": "Our DFT code, PBE+D3 single point (3 atoms, 7×7×7 k-mesh, spin-polarised): 3 s on 4 vCPUs (Intel Xeon)"}, {"method": "rev-vdW-DF2", "program": "VASP 6.6.1", "values": {"formation energy": -1.971}, "minus_measured": {"formation energy": 0.095}, "volume_above_measured_percent": -0.7}, {"method": "revPBE+D3", "program": "our DFT code", "values": {"formation energy": -2.018}, "minus_measured": {"formation energy": 0.048}, "volume_above_measured_percent": -8.5, "vCPU_hours": 0.016, "longest_run": "Our DFT code, revPBE+D3 relaxation (3 atoms, 7×7×7 k-mesh, 5 steps): 4 s on 4 vCPUs (Intel Xeon)"}, {"method": "rVV10", "program": "VASP 6.6.1", "values": {"formation energy": -2.02}, "minus_measured": {"formation energy": 0.046}, "volume_above_measured_percent": 0.1}, {"method": "vdW-DF-cx", "program": "VASP 6.6.1", "values": {"formation energy": -1.881}, "minus_measured": {"formation energy": 0.185}, "volume_above_measured_percent": 0.8}, {"method": "vdW-DF2", "program": "VASP 6.6.1", "values": {"formation energy": -2.193}, "minus_measured": {"formation energy": -0.127}, "volume_above_measured_percent": 2.0}, {"method": "vdW-DF3-opt2", "program": "VASP 6.6.1", "values": {"formation energy": -1.998}, "minus_measured": {"formation energy": 0.068}, "volume_above_measured_percent": -1.6}, {"method": "BEEF-vdW, with its ensemble's spread", "program": "VASP 6.6.1", "relaxed_again_from": "r²SCAN", "uncertainty_of_the_calculation": {"formation energy": 0.28}, "values": {"formation energy": -1.907}, "minus_measured": {"formation energy": 0.159}}], "meta-GGAs": [{"method": "LAK", "program": "VASP 6.6.1", "values": {"formation energy": -1.982}, "minus_measured": {"formation energy": 0.084}, "volume_above_measured_percent": -1.1}, {"method": "MS2", "program": "VASP 6.6.1", "values": {"formation energy": -1.885}, "minus_measured": {"formation energy": 0.181}, "volume_above_measured_percent": -3.9}, {"method": "r²SCAN", "program": "our DFT code", "values": {"formation energy": -1.982, "cohesive energy": 3.98}, "minus_measured": {"formation energy": 0.084, "cohesive energy": -0.05}, "volume_above_measured_percent": -2.7, "vCPU_hours": 0.0089, "longest_run": "Our DFT code, r²SCAN single point (3 atoms, 7×7×7 k-mesh, spin-polarised): 2 s on 4 vCPUs (Intel Xeon)"}, {"method": "r²SCAN", "program": "VASP 6.6.1", "values": {"formation energy": -1.984, "cohesive energy": 3.97}, "minus_measured": {"formation energy": 0.082, "cohesive energy": -0.06}, "volume_above_measured_percent": -1.9}, {"method": "r²SCAN", "program": "ABINIT 10.8.3", "notes": ["With this program's PAW files, the formation energies of some oxides, nitrides and fluorides lay 0.04 to 0.07 eV per atom from another program's in tests."], "values": {"formation energy": -1.974}, "minus_measured": {"formation energy": 0.092}, "volume_above_measured_percent": -1.9}, {"method": "r²SCAN+D3", "program": "our DFT code", "values": {"formation energy": -2.06}, "minus_measured": {"formation energy": 0.006}, "volume_above_measured_percent": -5.5, "vCPU_hours": 0.017, "longest_run": "Our DFT code, r²SCAN+D3 single point (3 atoms, 7×7×7 k-mesh, spin-polarised): 4 s on 4 vCPUs (Intel Xeon)"}, {"method": "r²SCAN+D4", "program": "our DFT code", "values": {"formation energy": -2.01}, "minus_measured": {"formation energy": 0.056}, "volume_above_measured_percent": -3.5, "vCPU_hours": 0.019, "longest_run": "Our DFT code, r²SCAN+D4 relaxation (3 atoms, 7×7×7 k-mesh, 4 steps): 5 s on 4 vCPUs (Intel Xeon)"}, {"method": "r²SCAN+rVV10", "program": "our DFT code", "values": {"formation energy": -2.005, "cohesive energy": 4.04}, "minus_measured": {"formation energy": 0.061, "cohesive energy": 0.01}, "volume_above_measured_percent": -3.3, "vCPU_hours": 0.024, "longest_run": "Our DFT code, r²SCAN+rVV10 single point (3 atoms, 7×7×7 k-mesh, spin-polarised): 6 s on 4 vCPUs (Intel Xeon)"}, {"method": "SCAN", "program": "VASP 6.6.1", "values": {"formation energy": -2.017}, "minus_measured": {"formation energy": 0.049}, "volume_above_measured_percent": -3.0}], "hybrid functionals": [{"method": "B3LYP", "program": "our DFT code", "values": {"formation energy": -2.109}, "minus_measured": {"formation energy": -0.043}, "volume_above_measured_percent": -2.1, "vCPU_hours": 0.047, "longest_run": "Our DFT code, B3LYP relaxation (3 atoms, 5×5×5 k-mesh, 4 steps): 6 s on 16 vCPUs (Intel Xeon)"}, {"method": "HSE06", "program": "our DFT code", "values": {"formation energy": -1.891}, "minus_measured": {"formation energy": 0.175}, "volume_above_measured_percent": -3.1, "vCPU_hours": 0.12, "longest_run": "Our DFT code, HSE06 relaxation (3 atoms, 5×5×5 k-mesh, 4 steps): 18 s on 16 vCPUs (Intel Xeon)"}, {"method": "HSE06", "program": "VASP 6.6.1", "values": {"formation energy": -1.893}, "minus_measured": {"formation energy": 0.173}, "volume_above_measured_percent": -2.9}, {"method": "HSE06+D3", "program": "our DFT code", "values": {"formation energy": -2.072}, "minus_measured": {"formation energy": -0.006}, "volume_above_measured_percent": -9.8, "vCPU_hours": 0.061, "longest_run": "Our DFT code, r²SCAN+rVV10 single point (3 atoms, 7×7×7 k-mesh, spin-polarised): 6 s on 4 vCPUs (Intel Xeon)"}, {"method": "HSEsol", "program": "our DFT code", "values": {"formation energy": -1.931}, "minus_measured": {"formation energy": 0.135}, "volume_above_measured_percent": -5.1, "vCPU_hours": 0.17, "longest_run": "Our DFT code, HSEsol relaxation (3 atoms, 5×5×5 k-mesh, 4 steps): 30 s on 16 vCPUs (Intel Xeon)"}, {"method": "PBE0", "program": "our DFT code", "values": {"formation energy": -1.903}, "minus_measured": {"formation energy": 0.163}, "volume_above_measured_percent": -3.0, "vCPU_hours": 0.18, "longest_run": "Our DFT code, PBE0 relaxation (3 atoms, 5×5×5 k-mesh, 4 steps): 31 s on 16 vCPUs (Intel Xeon)"}, {"method": "r²SCAN0", "program": "our DFT code", "values": {"formation energy": -2.008}, "minus_measured": {"formation energy": 0.058}, "volume_above_measured_percent": -4.9, "vCPU_hours": 0.088, "longest_run": "Our DFT code, r²SCAN0 relaxation (3 atoms, 5×5×5 k-mesh, 4 steps): 12 s on 16 vCPUs (Intel Xeon)"}, {"method": "r²SCANh", "program": "our DFT code", "values": {"formation energy": -1.993}, "minus_measured": {"formation energy": 0.073}, "volume_above_measured_percent": -3.6, "vCPU_hours": 0.041, "longest_run": "Our DFT code, r²SCANh relaxation (3 atoms, 5×5×5 k-mesh, 4 steps): 4 s on 16 vCPUs (Intel Xeon)"}], "the RPA": [{"method": "RPA", "program": "VASP 6.6.1", "structure_from": "r²SCAN", "uncertainty_of_the_calculation": {"formation energy": 0.03, "cohesive energy": 0.05}, "notes": ["The RPA's orbitals, r²SCAN's and not PBEsol's, were chosen here partly because they matched measured energies and volumes slightly better, in tests that may have included this crystal."], "values": {"formation energy": -2.05, "cohesive energy": 3.82}, "minus_measured": {"formation energy": 0.02, "cohesive energy": -0.21}}], "quantum Monte Carlo and coupled clusters": [{"method": "AFQMC", "program": "Our DFT code; VASP 6.6.1", "structure_from": "r²SCAN", "uncertainty_of_the_calculation": {"cohesive energy": 0.06}, "notes": ["Our DFT code calculated the energy by auxiliary-field quantum Monte Carlo (AFQMC) for the structure that r²SCAN relaxed, in a supercell of 12 atoms at one k-point, with a basis made from PBEsol's orbitals. VASP carried it to the infinite crystal by the random-phase approximation (RPA) on Hartree–Fock orbitals."], "values": {"cohesive energy": 4.02}, "minus_measured": {"cohesive energy": -0.01}}, {"method": "diffusion Monte Carlo", "program": "QMCPACK 4.4.0; Quantum ESPRESSO 7.5", "structure_from": "r²SCAN", "uncertainty_of_the_calculation": {"cohesive energy": 0.07}, "values": {"cohesive energy": 4.0}, "minus_measured": {"cohesive energy": -0.03}}]}, "without_a_value": [{"methods": ["AM05 in VASP"], "why": "It ran, and gave no value of this that we count. Its report says: Elemental O couldn't be calculated in AM05, so there is no formation energy."}, {"methods": ["revTPSS in VASP"], "why": "Our set-up doesn't run it."}, {"methods": ["r²SCAN-L in VASP"], "why": "Our set-up doesn't run it."}, {"methods": ["OFR2 in VASP"], "why": "Our set-up doesn't run it."}]}